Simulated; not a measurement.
{"formula": "Li2Se", "space_group": "Fm-3m", "property": "formation and cohesive energy", "units": {"formation energy": "eV per atom", "cohesive energy": "eV per atom"}, "notes": ["A measured enthalpy of formation is usually for about 298 K, and from the elements in their standard states. It includes zero-point motion and the heat that the compound and its elements take up from 0 K, which a calculated formation energy leaves out.", "The measured volume is a single paper's, mostly at room temperature, and other papers' can differ from it by 1 or 2%.", "The starting structure is a measured one from the Crystallography Open Database, with 3 atoms in the primitive cell.", "A method without structure_from relaxed the crystal itself. Its time sums all of its runs on this crystal, with any search of magnetic orders. A method with structure_from starts from that ground state, whose runs its time leaves out, and so does one with relaxed_again_from, which then relaxes the crystal by its own method. Runs on elements and free atoms, which many crystals share, are mostly left out too. Machines differ, so like runs' times can differ severalfold. K-points are counted before symmetry."], "measured": [{"quantity": "enthalpy of formation", "value": -1.45, "conditions": "at 298 K, taken here to be of the form with space group Fm-3m", "source": "quoted by Stevanović et al., Physical Review B, 2012"}, {"quantity": "cohesive energy", "value": 3.37, "conditions": "as an enthalpy, which we made from the first enthalpy of formation above and the elements' measured enthalpies of atomisation at 298 K", "source": "for the elements, Cox et al., CODATA Key Values for Thermodynamics, 1989; Grønvold et al., The Actinide Chalcogenides, 1984, as quoted by Chandrasekharaiah and Margrave, J. Phys. Chem. Ref. Data 23, 499, 1994", "remark": "Vibrations, and the free atoms' spin–orbit coupling, usually put such a value below the cohesive energy that is calculated without them, most of all with light or with heavy elements."}], "calculated": {"learned potentials": [{"method": "MACE-MPA-0 (a learned potential that was trained on PBE), at its own relaxed structure and not DFT's", "program": "UPET 0.3.1; MACE 0.3.16; ASE 3.30", "values": {"formation energy": -1.271}, "minus_measured": {"formation energy": 0.179}, "vCPU_hours": 0.18, "longest_run": "The learned potentials MACE-MPA-0, PET-MAD, PET-OMat and PET-OMATPES, relaxation in each (16 atoms): 58 s on 4 vCPUs (AMD EPYC)", "time_is_shared_with": ["PET-MAD", "PET-OMATPES", "PET-OMat"]}, {"method": "PET-MAD (a learned potential that was trained on r²SCAN), at its own relaxed structure and not DFT's", "program": "UPET 0.3.1; MACE 0.3.16; ASE 3.30", "values": {"formation energy": -1.435}, "minus_measured": {"formation energy": 0.015}, "vCPU_hours": 0.18, "longest_run": "The learned potentials MACE-MPA-0, PET-MAD, PET-OMat and PET-OMATPES, relaxation in each (16 atoms): 58 s on 4 vCPUs (AMD EPYC)", "time_is_shared_with": ["PET-OMATPES", "PET-OMat", "MACE-MPA-0"]}, {"method": "PET-OMat (a learned potential that was trained on PBE), at its own relaxed structure and not DFT's", "program": "UPET 0.3.1; MACE 0.3.16; ASE 3.30", "values": {"formation energy": -1.274}, "minus_measured": {"formation energy": 0.176}, "vCPU_hours": 0.18, "longest_run": "The learned potentials MACE-MPA-0, PET-MAD, PET-OMat and PET-OMATPES, relaxation in each (16 atoms): 58 s on 4 vCPUs (AMD EPYC)", "time_is_shared_with": ["PET-MAD", "PET-OMATPES", "MACE-MPA-0"]}, {"method": "PET-OMATPES (a learned potential that was trained on r²SCAN), at its own relaxed structure and not DFT's", "program": "UPET 0.3.1; MACE 0.3.16; ASE 3.30", "values": {"formation energy": -1.453}, "minus_measured": {"formation energy": -0.003}, "vCPU_hours": 0.18, "longest_run": "The learned potentials MACE-MPA-0, PET-MAD, PET-OMat and PET-OMATPES, relaxation in each (16 atoms): 58 s on 4 vCPUs (AMD EPYC)", "time_is_shared_with": ["PET-MAD", "PET-OMat", "MACE-MPA-0"]}], "the local density approximation": [{"method": "LDA", "program": "our DFT code", "notes": ["Its PAW files were made for PBE, and in tests two programs' LDA formation energies typically differed by 0.01 eV per atom, and by 0.02 in oxides."], "values": {"formation energy": -1.309}, "minus_measured": {"formation energy": 0.141}, "volume_above_measured_percent": -7.6, "vCPU_hours": 0.026, "longest_run": "Our DFT code, LDA single point with band energies (3 atoms, 6×6×6 k-mesh, bands at 46 k-points): 7 s on 4 vCPUs (Intel Xeon)"}], "GGAs": [{"method": "AM05", "program": "VASP 6.6.1", "values": {"formation energy": -1.225}, "minus_measured": {"formation energy": 0.225}, "volume_above_measured_percent": -1.3}, {"method": "BLYP", "program": "our DFT code", "values": {"formation energy": -1.397}, "minus_measured": {"formation energy": 0.053}, "volume_above_measured_percent": 3.5, "vCPU_hours": 0.03, "longest_run": "Our DFT code, BLYP single point with band energies (3 atoms, 6×6×6 k-mesh, bands at 46 k-points): 8 s on 4 vCPUs (Intel Xeon)"}, {"method": "PBE", "program": "VASP 6.6.1", "values": {"formation energy": -1.27}, "minus_measured": {"formation energy": 0.18}, "volume_above_measured_percent": 0.2}, {"method": "PBE", "program": "our DFT code", "values": {"formation energy": -1.271}, "minus_measured": {"formation energy": 0.179}, "volume_above_measured_percent": 0.1, "vCPU_hours": 0.026, "longest_run": "Our DFT code, PBE single point (3 atoms, 9×9×9 k-mesh): 6 s on 4 vCPUs (Intel Xeon)"}, {"method": "PBEsol", "program": "our DFT code", "values": {"formation energy": -1.258}, "minus_measured": {"formation energy": 0.192}, "volume_above_measured_percent": -2.9, "vCPU_hours": 0.022, "longest_run": "Our DFT code, PBEsol single point with band energies (3 atoms, 6×6×6 k-mesh, bands at 46 k-points): 5 s on 4 vCPUs (Intel Xeon)"}, {"method": "PBEsol", "program": "VASP 6.6.1", "values": {"formation energy": -1.256}, "minus_measured": {"formation energy": 0.194}, "volume_above_measured_percent": -3.0}, {"method": "revPBE", "program": "our DFT code", "values": {"formation energy": -1.232}, "minus_measured": {"formation energy": 0.218}, "volume_above_measured_percent": 3.9, "vCPU_hours": 0.03, "longest_run": "Our DFT code, revPBE single point with band energies (3 atoms, 6×6×6 k-mesh, bands at 46 k-points): 7 s on 4 vCPUs (Intel Xeon)"}, {"method": "RPBE", "program": "our DFT code", "values": {"formation energy": -1.223}, "minus_measured": {"formation energy": 0.227}, "volume_above_measured_percent": 4.3, "vCPU_hours": 0.027, "longest_run": "Our DFT code, RPBE single point with band energies (3 atoms, 6×6×6 k-mesh, bands at 46 k-points): 7 s on 4 vCPUs (Intel Xeon)"}], "GGAs with dispersion forces": [{"method": "BEEF-vdW", "program": "VASP 6.6.1", "values": {"formation energy": -1.294}, "minus_measured": {"formation energy": 0.156}, "volume_above_measured_percent": 0.7}, {"method": "optB86b-vdW", "program": "VASP 6.6.1", "values": {"formation energy": -1.297}, "minus_measured": {"formation energy": 0.153}, "volume_above_measured_percent": -1.1}, {"method": "optB88-vdW", "program": "VASP 6.6.1", "values": {"formation energy": -1.357}, "minus_measured": {"formation energy": 0.093}, "volume_above_measured_percent": -0.7}, {"method": "PBE+D3", "program": "our DFT code", "values": {"formation energy": -1.316}, "minus_measured": {"formation energy": 0.134}, "volume_above_measured_percent": -7.2, "vCPU_hours": 0.023, "longest_run": "Our DFT code, PBE+D3 relaxation (3 atoms, 6×6×6 k-mesh, 5 steps): 4 s on 4 vCPUs (Intel Xeon)"}, {"method": "rev-vdW-DF2", "program": "VASP 6.6.1", "values": {"formation energy": -1.3}, "minus_measured": {"formation energy": 0.15}, "volume_above_measured_percent": -1.2}, {"method": "revPBE+D3", "program": "our DFT code", "values": {"formation energy": -1.34}, "minus_measured": {"formation energy": 0.11}, "volume_above_measured_percent": -10.8, "vCPU_hours": 0.027, "longest_run": "Our DFT code, revPBE+D3 relaxation (3 atoms, 6×6×6 k-mesh, 5 steps): 5 s on 4 vCPUs (Intel Xeon)"}, {"method": "rVV10", "program": "VASP 6.6.1", "values": {"formation energy": -1.296}, "minus_measured": {"formation energy": 0.154}, "volume_above_measured_percent": 0.6}, {"method": "vdW-DF-cx", "program": "VASP 6.6.1", "values": {"formation energy": -1.266}, "minus_measured": {"formation energy": 0.184}, "volume_above_measured_percent": -0.1}, {"method": "vdW-DF2", "program": "VASP 6.6.1", "values": {"formation energy": -1.406}, "minus_measured": {"formation energy": 0.044}, "volume_above_measured_percent": 4.2}, {"method": "vdW-DF3-opt2", "program": "VASP 6.6.1", "values": {"formation energy": -1.299}, "minus_measured": {"formation energy": 0.151}, "volume_above_measured_percent": -2.1}, {"method": "BEEF-vdW, with its ensemble's spread", "program": "VASP 6.6.1", "relaxed_again_from": "r²SCAN", "uncertainty_of_the_calculation": {"formation energy": 0.14}, "values": {"formation energy": -1.294}, "minus_measured": {"formation energy": 0.156}}], "meta-GGAs": [{"method": "LAK", "program": "VASP 6.6.1", "values": {"formation energy": -1.379}, "minus_measured": {"formation energy": 0.071}, "volume_above_measured_percent": 1.0}, {"method": "MS2", "program": "VASP 6.6.1", "values": {"formation energy": -1.347}, "minus_measured": {"formation energy": 0.103}, "volume_above_measured_percent": -3.0}, {"method": "r²SCAN", "program": "our DFT code", "values": {"formation energy": -1.429, "cohesive energy": 3.32}, "minus_measured": {"formation energy": 0.021, "cohesive energy": -0.05}, "volume_above_measured_percent": -1.0, "vCPU_hours": 0.022, "longest_run": "Our DFT code, r²SCAN single point (3 atoms, 6×6×6 k-mesh, spin-polarised): 5 s on 4 vCPUs (Intel Xeon)"}, {"method": "r²SCAN", "program": "VASP 6.6.1", "values": {"formation energy": -1.43, "cohesive energy": 3.33}, "minus_measured": {"formation energy": 0.02, "cohesive energy": -0.04}, "volume_above_measured_percent": -1.0}, {"method": "r²SCAN", "program": "ABINIT 10.8.3", "values": {"formation energy": -1.429}, "minus_measured": {"formation energy": 0.021}, "volume_above_measured_percent": -0.7}, {"method": "r²SCAN+D3", "program": "our DFT code", "values": {"formation energy": -1.457}, "minus_measured": {"formation energy": -0.007}, "volume_above_measured_percent": -4.2, "vCPU_hours": 0.026, "longest_run": "Our DFT code, r²SCAN+D3 single point (3 atoms, 6×6×6 k-mesh, spin-polarised): 5 s on 4 vCPUs (Intel Xeon)"}, {"method": "r²SCAN+D4", "program": "our DFT code", "values": {"formation energy": -1.427}, "minus_measured": {"formation energy": 0.023}, "volume_above_measured_percent": -2.0, "vCPU_hours": 0.023, "longest_run": "Our DFT code, r²SCAN+D4 single point (3 atoms, 6×6×6 k-mesh, spin-polarised): 5 s on 4 vCPUs (Intel Xeon)"}, {"method": "r²SCAN+rVV10", "program": "our DFT code", "values": {"formation energy": -1.42, "cohesive energy": 3.4}, "minus_measured": {"formation energy": 0.03, "cohesive energy": 0.03}, "volume_above_measured_percent": -2.1, "vCPU_hours": 0.027, "longest_run": "Our DFT code, r²SCAN+rVV10 single point (3 atoms, 6×6×6 k-mesh, spin-polarised): 5 s on 4 vCPUs (Intel Xeon)"}, {"method": "SCAN", "program": "VASP 6.6.1", "values": {"formation energy": -1.422}, "minus_measured": {"formation energy": 0.028}, "volume_above_measured_percent": -2.0}], "hybrid functionals": [{"method": "B3LYP", "program": "our DFT code", "values": {"formation energy": -1.509}, "minus_measured": {"formation energy": -0.059}, "volume_above_measured_percent": 1.1, "vCPU_hours": 0.079, "longest_run": "Our DFT code, r²SCAN single point (3 atoms, 9×9×9 k-mesh): 7 s on 4 vCPUs (Intel Xeon)"}, {"method": "HSE06", "program": "our DFT code", "values": {"formation energy": -1.389}, "minus_measured": {"formation energy": 0.061}, "volume_above_measured_percent": -1.6, "vCPU_hours": 0.071, "longest_run": "Our DFT code, r²SCAN single point (3 atoms, 6×6×6 k-mesh, spin-polarised): 5 s on 4 vCPUs (Intel Xeon)"}, {"method": "HSE06", "program": "VASP 6.6.1", "values": {"formation energy": -1.389}, "minus_measured": {"formation energy": 0.061}, "volume_above_measured_percent": -1.0}, {"method": "HSE06+D3", "program": "our DFT code", "values": {"formation energy": -1.465}, "minus_measured": {"formation energy": -0.015}, "volume_above_measured_percent": -9.6, "vCPU_hours": 0.088, "longest_run": "Our DFT code, r²SCAN+rVV10 single point with band energies (3 atoms, 6×6×6 k-mesh, bands at 6 k-points): 7 s on 4 vCPUs (Intel Xeon)"}, {"method": "HSEsol", "program": "our DFT code", "values": {"formation energy": -1.396}, "minus_measured": {"formation energy": 0.054}, "volume_above_measured_percent": -3.3, "vCPU_hours": 0.073, "longest_run": "Our DFT code, r²SCAN single point (3 atoms, 9×9×9 k-mesh): 7 s on 4 vCPUs (Intel Xeon)"}, {"method": "PBE0", "program": "our DFT code", "values": {"formation energy": -1.401}, "minus_measured": {"formation energy": 0.049}, "volume_above_measured_percent": -1.5, "vCPU_hours": 0.094, "longest_run": "Our DFT code, PBE0 relaxation (3 atoms, 4×4×4 k-mesh, 4 steps): 8 s on 16 vCPUs (AMD EPYC)"}, {"method": "r²SCAN0", "program": "our DFT code", "values": {"formation energy": -1.504}, "minus_measured": {"formation energy": -0.054}, "volume_above_measured_percent": -1.8, "vCPU_hours": 0.082, "longest_run": "Our DFT code, r²SCAN single point (3 atoms, 9×9×9 k-mesh): 7 s on 4 vCPUs (Intel Xeon)"}, {"method": "r²SCANh", "program": "our DFT code", "values": {"formation energy": -1.461}, "minus_measured": {"formation energy": -0.011}, "volume_above_measured_percent": -1.0, "vCPU_hours": 0.074, "longest_run": "Our DFT code, r²SCANh relaxation (3 atoms, 4×4×4 k-mesh, 2 steps): 6 s on 16 vCPUs (Intel Xeon)"}], "the RPA": [{"method": "RPA", "program": "VASP 6.6.1", "structure_from": "r²SCAN", "uncertainty_of_the_calculation": {"formation energy": 0.03, "cohesive energy": 0.05}, "notes": ["The RPA's orbitals, r²SCAN's and not PBEsol's, were chosen here partly because they matched measured energies and volumes slightly better, in tests that may have included this crystal."], "values": {"formation energy": -1.46, "cohesive energy": 3.2}, "minus_measured": {"formation energy": -0.01, "cohesive energy": -0.17}}], "quantum Monte Carlo and coupled clusters": [{"method": "AFQMC", "program": "Our DFT code; VASP 6.6.1", "structure_from": "r²SCAN", "uncertainty_of_the_calculation": {"cohesive energy": 0.06}, "notes": ["Our DFT code calculated the energy by auxiliary-field quantum Monte Carlo (AFQMC) for the structure that r²SCAN relaxed, in a supercell of 12 atoms at one k-point, with a basis made from PBEsol's orbitals. VASP carried it to the infinite crystal by the random-phase approximation (RPA) on Hartree–Fock orbitals."], "values": {"cohesive energy": 3.43}, "minus_measured": {"cohesive energy": 0.06}}, {"method": "diffusion Monte Carlo", "program": "QMCPACK 4.4.0; Quantum ESPRESSO 7.5", "structure_from": "r²SCAN", "uncertainty_of_the_calculation": {"cohesive energy": 0.07}, "notes": ["Spin–orbit coupling, which is left out, lowers the free atoms by about 0.04 eV per atom, by measured or calculated levels, so the cohesive energy of Li₂Se is too high by up to about that much, here and in a functional alike."], "values": {"cohesive energy": 3.38}, "minus_measured": {"cohesive energy": 0.01}}]}, "without_a_value": [{"methods": ["revTPSS in VASP"], "why": "Our set-up doesn't run it."}, {"methods": ["r²SCAN-L in VASP"], "why": "Our set-up doesn't run it."}, {"methods": ["OFR2 in VASP"], "why": "Our set-up doesn't run it."}]}